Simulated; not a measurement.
{"formula": "BaSnO3", "space_group": "Pm-3m", "property": "thermal conductivity of the lattice", "units": {"thermal conductivity of the lattice": "W/(m K)"}, "notes": ["Defects scatter too, so a real sample's value tends to lie below a perfect crystal's.", "The starting structure is a measured one from the Crystallography Open Database, with 5 atoms in the primitive cell.", "A method without structure_from relaxed the crystal itself. Its time sums all of its runs on this crystal, with any search of magnetic orders. A method with structure_from starts from that ground state, whose runs its time leaves out, and so does one with relaxed_again_from, which then relaxes the crystal by its own method. Runs on elements and free atoms, which many crystals share, are mostly left out too. Machines differ, so like runs' times can differ severalfold. K-points are counted before symmetry."], "measured": [{"quantity": "thermal conductivity of the lattice", "value": 13.2, "conditions": "at 300 K, by the 3ω method, on a single crystal", "source": "quoted by Chen et al., The Journal of Physical Chemistry C, 2018"}], "calculated": {"other methods": [{"method": "Slack's formula on r²SCAN's elastic constants, at 300 K", "program": "dft", "structure_from": "r²SCAN", "calculation": "Christoffel's equation for sound", "notes": ["This is Slack's formula, with a Grüneisen parameter that is only guessed from Poisson's ratio. No scattering of phonons was calculated, and it is often over twofold off."], "values": {"thermal conductivity of the lattice": 36.9}, "minus_measured": {"thermal conductivity of the lattice": 23.7}, "vCPU_hours": 0.013, "longest_run": "r²SCAN relaxation in a fixed cell for the elastic constants (5 atoms, 256 k-points, 1 step): 6 s on 4 vCPUs (Intel Xeon 6975P-C)"}]}}